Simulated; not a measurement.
{"formula": "LiMgPO4", "space_group": "Pnma", "property": "cell", "units": {"volume": "Å³ per atom", "a": "Å", "b": "Å", "c": "Å"}, "notes": ["The measured volume is a single paper's, mostly at room temperature, and other papers' can differ from it by 1 or 2%.", "A calculated cell leaves out zero-point and thermal expansion, unless its method names them.", "The starting structure is a measured one from the Crystallography Open Database, with 28 atoms in the primitive cell.", "A method without structure_from relaxed the crystal itself. Its time sums all of its runs on this crystal, with any search of magnetic orders. A method with structure_from starts from that ground state, whose runs its time leaves out, and so does one with relaxed_again_from, which then relaxes the crystal by its own method. Runs on elements and free atoms, which many crystals share, are mostly left out too. Machines differ, so like runs' times can differ severalfold. K-points are counted before symmetry."], "measured": [{"quantity": "volume", "value": 10.05, "conditions": "at an unlisted temperature", "source": "Journal of Crystallographic and Spectroscopic Research 12, 99, 1982; COD 1530053"}, {"quantity": "a", "value": 10.147, "conditions": "at an unlisted temperature", "source": "Journal of Crystallographic and Spectroscopic Research 12, 99, 1982; COD 1530053"}, {"quantity": "b", "value": 5.909, "conditions": "at an unlisted temperature", "source": "Journal of Crystallographic and Spectroscopic Research 12, 99, 1982; COD 1530053"}, {"quantity": "c", "value": 4.692, "conditions": "at an unlisted temperature", "source": "Journal of Crystallographic and Spectroscopic Research 12, 99, 1982; COD 1530053"}], "calculated": {"the local density approximation": [{"method": "LDA", "program": "dft", "values": {"volume": 9.58, "a": 10.001, "b": 5.807, "c": 4.619}, "minus_measured": {"volume": -0.47, "a": -0.146, "b": -0.102, "c": -0.073}, "volume_above_measured_percent": -4.6, "vCPU_hours": 0.16, "longest_run": "LDA single point (28 atoms, 36 k-points, spin-polarised): 47 s on 4 vCPUs (Intel Xeon)"}], "GGAs": [{"method": "BLYP", "program": "dft", "values": {"volume": 10.56, "a": 10.325, "b": 6.007, "c": 4.768}, "minus_measured": {"volume": 0.51, "a": 0.178, "b": 0.098, "c": 0.076}, "volume_above_measured_percent": 5.1, "vCPU_hours": 0.16, "longest_run": "BLYP relaxation (28 atoms, 36 k-points, 7 steps): 31 s on 4 vCPUs (Intel Xeon)"}, {"method": "PBE", "program": "dft", "values": {"volume": 10.36, "a": 10.258, "b": 5.969, "c": 4.735}, "minus_measured": {"volume": 0.31, "a": 0.111, "b": 0.06, "c": 0.043}, "volume_above_measured_percent": 3.1, "vCPU_hours": 0.16, "longest_run": "PBE single point (28 atoms, 36 k-points, spin-polarised): 50 s on 4 vCPUs (Intel Xeon)"}, {"method": "PBEsol", "program": "dft", "values": {"volume": 10.02, "a": 10.15, "b": 5.9, "c": 4.685}, "minus_measured": {"volume": -0.03, "a": 0.003, "b": -0.009, "c": -0.007}, "volume_above_measured_percent": -0.3, "vCPU_hours": 0.11, "longest_run": "PBEsol relaxation (28 atoms, 36 k-points, 6 steps): 28 s on 4 vCPUs (Intel Xeon)"}, {"method": "revPBE", "program": "dft", "values": {"volume": 10.69, "a": 10.365, "b": 6.039, "c": 4.784}, "minus_measured": {"volume": 0.64, "a": 0.218, "b": 0.13, "c": 0.092}, "volume_above_measured_percent": 6.4, "vCPU_hours": 0.13, "longest_run": "revPBE relaxation (28 atoms, 36 k-points, 7 steps): 32 s on 4 vCPUs (Intel Xeon)"}, {"method": "RPBE", "program": "dft", "values": {"volume": 10.77, "a": 10.391, "b": 6.055, "c": 4.795}, "minus_measured": {"volume": 0.72, "a": 0.244, "b": 0.146, "c": 0.103}, "volume_above_measured_percent": 7.2, "vCPU_hours": 0.21, "longest_run": "RPBE single point (28 atoms, 36 k-points, spin-polarised): 50 s on 4 vCPUs (Intel Xeon)"}], "GGAs with dispersion forces": [{"method": "PBE+D3", "program": "dft", "values": {"volume": 9.99, "a": 10.127, "b": 5.895, "c": 4.685}, "minus_measured": {"volume": -0.06, "a": -0.02, "b": -0.014, "c": -0.007}, "volume_above_measured_percent": -0.6, "vCPU_hours": 0.18, "longest_run": "PBE+D3 single point (28 atoms, 36 k-points, spin-polarised): 49 s on 4 vCPUs (Intel Xeon)"}, {"method": "revPBE+D3", "program": "dft", "values": {"volume": 9.94, "a": 10.1, "b": 5.885, "c": 4.681}, "minus_measured": {"volume": -0.11, "a": -0.047, "b": -0.024, "c": -0.011}, "volume_above_measured_percent": -1.1, "vCPU_hours": 0.19, "longest_run": "revPBE+D3 single point (28 atoms, 36 k-points, spin-polarised): 50 s on 4 vCPUs (Intel Xeon)"}], "meta-GGAs": [{"method": "r²SCAN", "program": "dft", "values": {"volume": 9.96, "a": 10.118, "b": 5.891, "c": 4.679}, "minus_measured": {"volume": -0.09, "a": -0.029, "b": -0.018, "c": -0.013}, "volume_above_measured_percent": -0.9, "vCPU_hours": 0.22, "longest_run": "r²SCAN single point (28 atoms, 36 k-points, spin-polarised): 53 s on 4 vCPUs (Intel Xeon)"}, {"method": "r²SCAN+D3", "program": "dft", "values": {"volume": 9.8, "a": 10.059, "b": 5.857, "c": 4.655}, "minus_measured": {"volume": -0.25, "a": -0.088, "b": -0.052, "c": -0.037}, "volume_above_measured_percent": -2.5, "vCPU_hours": 0.23, "longest_run": "r²SCAN+D3 single point (28 atoms, 36 k-points, spin-polarised): 55 s on 4 vCPUs (Intel Xeon)"}, {"method": "r²SCAN+D4", "program": "dft", "values": {"volume": 9.85, "a": 10.08, "b": 5.867, "c": 4.662}, "minus_measured": {"volume": -0.2, "a": -0.067, "b": -0.042, "c": -0.03}, "volume_above_measured_percent": -2.0, "vCPU_hours": 0.23, "longest_run": "r²SCAN+D4 single point (28 atoms, 36 k-points, spin-polarised): 54 s on 4 vCPUs (Intel Xeon)"}, {"method": "r²SCAN+rVV10", "program": "dft", "values": {"volume": 9.85, "a": 10.078, "b": 5.867, "c": 4.664}, "minus_measured": {"volume": -0.2, "a": -0.069, "b": -0.042, "c": -0.028}, "volume_above_measured_percent": -2.0, "vCPU_hours": 0.15, "longest_run": "r²SCAN+rVV10 single point with band energies (28 atoms, 36 k-points, bands at 72 k-points): 10 s on 16 vCPUs (AMD EPYC)"}], "hybrid functionals": [{"method": "B3LYP", "program": "dft", "values": {"volume": 10.2, "a": 10.208, "b": 5.937, "c": 4.711}, "minus_measured": {"volume": 0.15, "a": 0.061, "b": 0.028, "c": 0.019}, "volume_above_measured_percent": 1.5, "vCPU_hours": 0.58, "longest_run": "r²SCAN single point (28 atoms, 36 k-points, spin-polarised): 53 s on 4 vCPUs (Intel Xeon)"}, {"method": "HSE06", "program": "dft", "values": {"volume": 10.01, "a": 10.145, "b": 5.903, "c": 4.681}, "minus_measured": {"volume": -0.04, "a": -0.002, "b": -0.006, "c": -0.011}, "volume_above_measured_percent": -0.3, "vCPU_hours": 0.44, "longest_run": "r²SCAN single point (28 atoms, 36 k-points, spin-polarised): 53 s on 4 vCPUs (Intel Xeon)"}, {"method": "HSE06+D3", "program": "dft", "values": {"volume": 9.65, "a": 10.012, "b": 5.828, "c": 4.63}, "minus_measured": {"volume": -0.4, "a": -0.135, "b": -0.081, "c": -0.062}, "volume_above_measured_percent": -4.0, "vCPU_hours": 0.61, "longest_run": "HSE06+D3 relaxation (28 atoms, 18 k-points, 6 steps): 49 s on 16 vCPUs (Intel Xeon)"}, {"method": "HSEsol", "program": "dft", "values": {"volume": 9.78, "a": 10.068, "b": 5.854, "c": 4.647}, "minus_measured": {"volume": -0.27, "a": -0.079, "b": -0.055, "c": -0.045}, "volume_above_measured_percent": -2.6, "vCPU_hours": 1.2, "longest_run": "HSEsol relaxation (28 atoms, 18 k-points, 6 steps): 3.1 min on 16 vCPUs (AMD EPYC)"}, {"method": "PBE0", "program": "dft", "values": {"volume": 10.0, "a": 10.142, "b": 5.901, "c": 4.68}, "minus_measured": {"volume": -0.05, "a": -0.005, "b": -0.008, "c": -0.012}, "volume_above_measured_percent": -0.4, "vCPU_hours": 0.56, "longest_run": "PBE0 relaxation (28 atoms, 18 k-points, 5 steps): 58 s on 16 vCPUs (Intel Xeon)"}, {"method": "r²SCAN0", "program": "dft", "values": {"volume": 9.78, "a": 10.06, "b": 5.855, "c": 4.65}, "minus_measured": {"volume": -0.27, "a": -0.087, "b": -0.054, "c": -0.042}, "volume_above_measured_percent": -2.7, "vCPU_hours": 0.52, "longest_run": "r²SCAN single point (28 atoms, 36 k-points, spin-polarised): 53 s on 4 vCPUs (Intel Xeon)"}, {"method": "r²SCANh", "program": "dft", "values": {"volume": 9.89, "a": 10.094, "b": 5.876, "c": 4.667}, "minus_measured": {"volume": -0.16, "a": -0.053, "b": -0.033, "c": -0.025}, "volume_above_measured_percent": -1.6, "vCPU_hours": 0.58, "longest_run": "r²SCAN single point (28 atoms, 36 k-points, spin-polarised): 53 s on 4 vCPUs (Intel Xeon)"}]}}